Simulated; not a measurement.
{"formula": "TlInTe2", "space_group": "I4/mcm", "property": "thermal conductivity of the lattice", "units": {"thermal conductivity of the lattice": "W/(m K)"}, "notes": ["Defects scatter too, so a real sample's value tends to lie below a perfect crystal's.", "The starting structure is a measured one from the Crystallography Open Database, with 8 atoms in the primitive cell.", "A method without structure_from relaxed the crystal itself. Its time sums all of its runs on this crystal, with any search of magnetic orders. A method with structure_from starts from that ground state, whose runs its time leaves out, and so does one with relaxed_again_from, which then relaxes the crystal by its own method. Runs on elements and free atoms, which many crystals share, are mostly left out too. Machines differ, so like runs' times can differ severalfold. K-points are counted before symmetry."], "measured": [{"quantity": "thermal conductivity of the lattice", "value": 0.5, "conditions": "roughly, near room temperature", "source": "Jana et al., Journal of the American Chemical Society, 2017"}], "calculated": {"other methods": [{"method": "Slack's formula on r²SCAN's elastic constants, at 300 K", "program": "dft", "structure_from": "r²SCAN", "calculation": "Christoffel's equation for sound", "qualified_as": {"thermal conductivity of the lattice": "a mean over directions"}, "notes": ["This is Slack's formula, with a Grüneisen parameter that is only guessed from Poisson's ratio. No scattering of phonons was calculated, and it is often over twofold off."], "values": {"thermal conductivity of the lattice": 1.37}, "minus_measured": {"thermal conductivity of the lattice": 0.87}, "vCPU_hours": 0.31, "longest_run": "r²SCAN relaxation in a fixed cell for the elastic constants (8 atoms, 4×4×4 k-mesh, 5 steps): 54 s on 4 vCPUs (Intel Xeon)"}]}}